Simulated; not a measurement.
{"formula": "GeO2", "space_group": "P4_2/mnm", "property": "cell", "units": {"volume": "Å³ per atom", "a": "Å", "c": "Å"}, "notes": ["The measured volume is a single paper's, mostly at room temperature, and other papers' can differ from it by 1 or 2%.", "A calculated cell leaves out zero-point and thermal expansion, unless its method names them.", "The starting structure is a measured one from the Crystallography Open Database, with 6 atoms in the primitive cell.", "A method without structure_from relaxed the crystal itself. Its time sums all of its runs on this crystal, with any search of magnetic orders. A method with structure_from starts from that ground state, whose runs its time leaves out, and so does one with relaxed_again_from, which then relaxes the crystal by its own method. Runs on elements and free atoms, which many crystals share, are mostly left out too. Machines differ, so like runs' times can differ severalfold. K-points are counted before symmetry."], "measured": [{"quantity": "volume", "value": 9.22, "conditions": "at an unlisted temperature", "source": "Haines et al., Physics and Chemistry of Minerals, 2000; COD 9006849"}, {"quantity": "a", "value": 4.397, "conditions": "at an unlisted temperature", "source": "Haines et al., Physics and Chemistry of Minerals, 2000; COD 9006849"}, {"quantity": "c", "value": 2.863, "conditions": "at an unlisted temperature", "source": "Haines et al., Physics and Chemistry of Minerals, 2000; COD 9006849"}], "calculated": {"the local density approximation": [{"method": "LDA", "program": "our DFT code", "values": {"volume": 9.16, "a": 4.379, "c": 2.865}, "minus_measured": {"volume": -0.06, "a": -0.018, "c": 0.002}, "volume_above_measured_percent": -0.8, "vCPU_hours": 0.017, "longest_run": "Our DFT code, LDA relaxation (6 atoms, 160 k-points, 6 steps): 6 s on 4 vCPUs (Intel Xeon)"}], "GGAs": [{"method": "AM05", "program": "VASP 6.6.1", "values": {"volume": 9.41, "a": 4.431, "c": 2.876}, "minus_measured": {"volume": 0.19, "a": 0.034, "c": 0.013}, "volume_above_measured_percent": 2.0}, {"method": "BLYP", "program": "our DFT code", "values": {"volume": 10.04, "a": 4.537, "c": 2.925}, "minus_measured": {"volume": 0.82, "a": 0.14, "c": 0.062}, "volume_above_measured_percent": 8.8, "vCPU_hours": 0.032, "longest_run": "Our DFT code, BLYP relaxation (6 atoms, 160 k-points, 10 steps): 11 s on 4 vCPUs (Intel Xeon)"}, {"method": "PBE", "program": "our DFT code", "values": {"volume": 9.75, "a": 4.487, "c": 2.905}, "minus_measured": {"volume": 0.53, "a": 0.09, "c": 0.042}, "volume_above_measured_percent": 5.7, "vCPU_hours": 0.017, "longest_run": "Our DFT code, PBE relaxation (6 atoms, 160 k-points, 7 steps): 7 s on 4 vCPUs (Intel Xeon)"}, {"method": "PBEsol", "program": "our DFT code", "values": {"volume": 9.42, "a": 4.428, "c": 2.884}, "minus_measured": {"volume": 0.2, "a": 0.031, "c": 0.021}, "volume_above_measured_percent": 2.2, "vCPU_hours": 0.02, "longest_run": "Our DFT code, PBEsol relaxation (6 atoms, 160 k-points, 6 steps): 7 s on 4 vCPUs (Intel Xeon)"}, {"method": "revPBE", "program": "our DFT code", "values": {"volume": 9.93, "a": 4.523, "c": 2.912}, "minus_measured": {"volume": 0.71, "a": 0.126, "c": 0.049}, "volume_above_measured_percent": 7.6, "vCPU_hours": 0.023, "longest_run": "Our DFT code, revPBE relaxation (6 atoms, 160 k-points, 7 steps): 8 s on 4 vCPUs (Intel Xeon)"}, {"method": "RPBE", "program": "our DFT code", "values": {"volume": 10.0, "a": 4.537, "c": 2.915}, "minus_measured": {"volume": 0.78, "a": 0.14, "c": 0.052}, "volume_above_measured_percent": 8.4, "vCPU_hours": 0.023, "longest_run": "Our DFT code, RPBE relaxation (6 atoms, 160 k-points, 7 steps): 8 s on 4 vCPUs (Intel Xeon)"}, {"method": "PBEsol, at 300 K with vibrations, on the crystal relaxed again in that", "program": "Our DFT code; the learned potential PET-OMAD; the learned potential PET-MAD; the learned potential PET-OMat", "relaxed_again_from": "r²SCAN", "calculation": "quasi-harmonic phonons", "notes": ["Learned potentials only chose its wavevectors and screened its stability."], "values": {"volume": 9.52}, "details": {"volume": "and 9.42 without them"}, "minus_measured": {"volume": 0.3}, "vCPU_hours": 0.71, "longest_run": "Our DFT code, PBEsol single point (24 atoms, 96 k-points): 39 s on 4 vCPUs (Intel Xeon)"}], "GGAs with dispersion forces": [{"method": "BEEF-vdW", "program": "VASP 6.6.1", "values": {"volume": 9.79, "a": 4.493, "c": 2.91}, "minus_measured": {"volume": 0.57, "a": 0.096, "c": 0.047}, "volume_above_measured_percent": 6.1}, {"method": "optB86b-vdW", "program": "VASP 6.6.1", "values": {"volume": 9.53, "a": 4.444, "c": 2.896}, "minus_measured": {"volume": 0.31, "a": 0.047, "c": 0.033}, "volume_above_measured_percent": 3.3}, {"method": "optB88-vdW", "program": "VASP 6.6.1", "values": {"volume": 9.64, "a": 4.46, "c": 2.907}, "minus_measured": {"volume": 0.42, "a": 0.063, "c": 0.044}, "volume_above_measured_percent": 4.5}, {"method": "PBE+D3", "program": "our DFT code", "values": {"volume": 9.58, "a": 4.453, "c": 2.899}, "minus_measured": {"volume": 0.36, "a": 0.056, "c": 0.036}, "volume_above_measured_percent": 3.9, "vCPU_hours": 0.022, "longest_run": "Our DFT code, PBE+D3 relaxation (6 atoms, 160 k-points, 6 steps): 7 s on 4 vCPUs (Intel Xeon)"}, {"method": "rev-vdW-DF2", "program": "VASP 6.6.1", "values": {"volume": 9.56, "a": 4.448, "c": 2.899}, "minus_measured": {"volume": 0.34, "a": 0.051, "c": 0.036}, "volume_above_measured_percent": 3.6}, {"method": "revPBE+D3", "program": "our DFT code", "values": {"volume": 9.58, "a": 4.451, "c": 2.9}, "minus_measured": {"volume": 0.36, "a": 0.054, "c": 0.037}, "volume_above_measured_percent": 3.8, "vCPU_hours": 0.02, "longest_run": "Our DFT code, revPBE+D3 relaxation (6 atoms, 160 k-points, 5 steps): 6 s on 4 vCPUs (Intel Xeon)"}, {"method": "rVV10", "program": "VASP 6.6.1", "values": {"volume": 9.92, "a": 4.501, "c": 2.937}, "minus_measured": {"volume": 0.7, "a": 0.104, "c": 0.074}, "volume_above_measured_percent": 7.5}, {"method": "vdW-DF-cx", "program": "VASP 6.6.1", "values": {"volume": 9.44, "a": 4.428, "c": 2.889}, "minus_measured": {"volume": 0.22, "a": 0.031, "c": 0.026}, "volume_above_measured_percent": 2.3}, {"method": "vdW-DF2", "program": "VASP 6.6.1", "values": {"volume": 10.32, "a": 4.568, "c": 2.966}, "minus_measured": {"volume": 1.1, "a": 0.171, "c": 0.103}, "volume_above_measured_percent": 11.8}, {"method": "vdW-DF3-opt2", "program": "VASP 6.6.1", "values": {"volume": 9.52, "a": 4.441, "c": 2.897}, "minus_measured": {"volume": 0.3, "a": 0.044, "c": 0.034}, "volume_above_measured_percent": 3.2}], "meta-GGAs": [{"method": "LAK", "program": "VASP 6.6.1", "values": {"volume": 9.5, "a": 4.439, "c": 2.892}, "minus_measured": {"volume": 0.28, "a": 0.042, "c": 0.029}, "volume_above_measured_percent": 2.9}, {"method": "MS2", "program": "VASP 6.6.1", "values": {"volume": 9.26, "a": 4.405, "c": 2.862}, "minus_measured": {"volume": 0.04, "a": 0.008, "c": -0.001}, "volume_above_measured_percent": 0.3}, {"method": "revTPSS", "program": "VASP 6.6.1", "values": {"volume": 9.51, "a": 4.439, "c": 2.896}, "minus_measured": {"volume": 0.29, "a": 0.042, "c": 0.033}, "volume_above_measured_percent": 3.1}, {"method": "r²SCAN", "program": "our DFT code", "values": {"volume": 9.31, "a": 4.411, "c": 2.87}, "minus_measured": {"volume": 0.09, "a": 0.014, "c": 0.007}, "volume_above_measured_percent": 0.9, "vCPU_hours": 0.028, "longest_run": "Our DFT code, r²SCAN single point (6 atoms, 160 k-points, spin-polarised): 9 s on 4 vCPUs (Intel Xeon)"}, {"method": "r²SCAN", "program": "VASP 6.6.1", "values": {"volume": 9.35, "a": 4.416, "c": 2.877}, "minus_measured": {"volume": 0.13, "a": 0.019, "c": 0.014}, "volume_above_measured_percent": 1.4}, {"method": "r²SCAN+D3", "program": "our DFT code", "values": {"volume": 9.24, "a": 4.398, "c": 2.866}, "minus_measured": {"volume": 0.02, "a": 0.001, "c": 0.003}, "volume_above_measured_percent": 0.2, "vCPU_hours": 0.028, "longest_run": "Our DFT code, r²SCAN+D3 relaxation (6 atoms, 160 k-points, 6 steps): 10 s on 4 vCPUs (Intel Xeon)"}, {"method": "r²SCAN+D4", "program": "our DFT code", "values": {"volume": 9.24, "a": 4.398, "c": 2.867}, "minus_measured": {"volume": 0.02, "a": 0.001, "c": 0.004}, "volume_above_measured_percent": 0.2, "vCPU_hours": 0.028, "longest_run": "Our DFT code, r²SCAN+D4 relaxation (6 atoms, 160 k-points, 6 steps): 10 s on 4 vCPUs (Intel Xeon)"}, {"method": "r²SCAN+rVV10", "program": "our DFT code", "values": {"volume": 9.25, "a": 4.397, "c": 2.869}, "minus_measured": {"volume": 0.03, "a": 0.0, "c": 0.006}, "volume_above_measured_percent": 0.2, "vCPU_hours": 0.042, "longest_run": "Our DFT code, r²SCAN+rVV10 relaxation (6 atoms, 160 k-points, 7 steps): 15 s on 4 vCPUs (Intel Xeon)"}, {"method": "SCAN", "program": "VASP 6.6.1", "values": {"volume": 9.35, "a": 4.416, "c": 2.875}, "minus_measured": {"volume": 0.13, "a": 0.019, "c": 0.012}, "volume_above_measured_percent": 1.3}, {"method": "r²SCAN, at 300 K with vibrations", "program": "Our DFT code; the learned potential PET-OMAD; the learned potential PET-MAD; the learned potential PET-OMat", "structure_from": "r²SCAN", "calculation": "quasi-harmonic phonons", "notes": ["Learned potentials only chose its wavevectors and screened its stability."], "values": {"volume": 9.4}, "details": {"volume": "and 9.31 without them"}, "minus_measured": {"volume": 0.18}, "vCPU_hours": 1.0, "longest_run": "Our DFT code, r²SCAN single point (24 atoms, 80 k-points): 23 s on 16 vCPUs (Intel Xeon)"}], "hybrid functionals": [{"method": "B3LYP", "program": "our DFT code", "values": {"volume": 9.53, "a": 4.452, "c": 2.883}, "minus_measured": {"volume": 0.31, "a": 0.055, "c": 0.02}, "volume_above_measured_percent": 3.3, "vCPU_hours": 0.24, "longest_run": "Our DFT code, B3LYP relaxation (6 atoms, 108 k-points, 6 steps): 33 s on 16 vCPUs (AMD EPYC)"}, {"method": "HSE06", "program": "our DFT code", "values": {"volume": 9.27, "a": 4.408, "c": 2.862}, "minus_measured": {"volume": 0.05, "a": 0.011, "c": -0.001}, "volume_above_measured_percent": 0.5, "vCPU_hours": 0.41, "longest_run": "Our DFT code, HSE06 relaxation (6 atoms, 108 k-points, 5 steps): 76 s on 16 vCPUs (Intel Xeon)"}, {"method": "HSE06+D3", "program": "our DFT code", "values": {"volume": 9.12, "a": 4.379, "c": 2.854}, "minus_measured": {"volume": -0.1, "a": -0.018, "c": -0.009}, "volume_above_measured_percent": -1.1, "vCPU_hours": 0.34, "longest_run": "Our DFT code, HSE06+D3 relaxation (6 atoms, 108 k-points, 4 steps): 47 s on 16 vCPUs (AMD EPYC)"}, {"method": "HSEsol", "program": "our DFT code", "values": {"volume": 9.08, "a": 4.373, "c": 2.849}, "minus_measured": {"volume": -0.14, "a": -0.024, "c": -0.014}, "volume_above_measured_percent": -1.6, "vCPU_hours": 0.18, "longest_run": "Our DFT code, HSEsol relaxation (6 atoms, 108 k-points, 5 steps): 25 s on 16 vCPUs (AMD EPYC)"}, {"method": "PBE0", "program": "our DFT code", "values": {"volume": 9.27, "a": 4.407, "c": 2.863}, "minus_measured": {"volume": 0.05, "a": 0.01, "c": 0.0}, "volume_above_measured_percent": 0.5, "vCPU_hours": 0.18, "longest_run": "Our DFT code, PBE0 relaxation (6 atoms, 108 k-points, 5 steps): 30 s on 16 vCPUs (AMD EPYC)"}, {"method": "r²SCAN0", "program": "our DFT code", "values": {"volume": 9.05, "a": 4.37, "c": 2.844}, "minus_measured": {"volume": -0.17, "a": -0.027, "c": -0.019}, "volume_above_measured_percent": -1.9, "vCPU_hours": 0.28, "longest_run": "Our DFT code, r²SCAN0 relaxation (6 atoms, 108 k-points, 5 steps): 50 s on 16 vCPUs (AMD EPYC)"}, {"method": "r²SCANh", "program": "our DFT code", "values": {"volume": 9.2, "a": 4.393, "c": 2.859}, "minus_measured": {"volume": -0.02, "a": -0.004, "c": -0.004}, "volume_above_measured_percent": -0.3, "vCPU_hours": 0.3, "longest_run": "Our DFT code, r²SCANh relaxation (6 atoms, 108 k-points, 4 steps): 39 s on 16 vCPUs (Intel Xeon)"}], "quantum Monte Carlo and coupled clusters": [{"method": "AFQMC", "program": "Our DFT code; VASP 6.6.1", "structure_from": "r²SCAN", "calculation": "AFQMC on the volume", "qualified_as": {"volume": "in a supercell of 12 atoms, carried to the infinite crystal by the RPA"}, "uncertainty_of_the_calculation": {"volume": 0.1}, "notes": ["Our DFT code calculated the energy by auxiliary-field quantum Monte Carlo (AFQMC) at 8.42, 9.31 and 10.28 Å³ per atom, in a supercell of 12 atoms at one k-point, with a basis made from PBEsol's orbitals. VASP carried it to the infinite crystal by the random-phase approximation (RPA) on Hartree–Fock orbitals. The cell's shape changes as it does under a slight pressure in r²SCAN. At each volume, r²SCAN relaxed the atoms."], "values": {"volume": 9.31}, "minus_measured": {"volume": 0.09}}]}, "without_a_value": [{"methods": ["OFR2 in VASP"], "why": "Our set-up doesn't run it."}]}